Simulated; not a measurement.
{"formula": "OsO2", "space_group": "P4_2/mnm", "property": "formation and cohesive energy", "units": {"formation energy": "eV per atom", "cohesive energy": "eV per atom"}, "notes": ["A measured enthalpy of formation is usually for about 298 K, and from the elements in their standard states. It includes zero-point motion and the heat that the compound and its elements take up from 0 K, which a calculated formation energy leaves out.", "The measured volume is a single paper's, mostly at room temperature, and other papers' can differ from it by 1 or 2%.", "The starting structure is a measured one from the Crystallography Open Database, with 6 atoms in the primitive cell.", "Each ground state has the lowest of a few collinear magnetic orders, which needn't be the real crystal's.", "A method without structure_from relaxed the crystal itself. Its time sums all of its runs on this crystal, with any search of magnetic orders. A method with structure_from starts from that ground state, whose runs its time leaves out, and so does one with relaxed_again_from, which then relaxes the crystal by its own method. Runs on elements and free atoms, which many crystals share, are mostly left out too. Machines differ, so like runs' times can differ severalfold. K-points are counted before symmetry."], "measured": [{"quantity": "enthalpy of formation", "value": -1.022, "conditions": "fitted together with the entropy, at 298 K, from Gibbs energies and heat capacities, taken here to be of the form with space group P4_2/mnm", "source": "Jacob et al., Journal of the American Ceramic Society, 2000"}, {"quantity": "cohesive energy", "value": 5.48, "conditions": "as an enthalpy, which we made from the first enthalpy of formation above and the elements' measured enthalpies of atomisation at 298 K", "source": "for the elements, Li, A Compendium of Geochemistry, 2000, Table I-2, mostly from the NBS tables of 1982; Cox et al., CODATA Key Values for Thermodynamics, 1989", "remark": "Vibrations, and the free atoms' spin–orbit coupling, usually put such a value below the cohesive energy that is calculated without them, most of all with light or with heavy elements."}], "calculated": {"learned potentials": [{"method": "MACE-MPA-0 (a learned potential that was trained on PBE), at its own relaxed structure and not DFT's", "program": "UPET 0.3.1; MACE 0.3.16; ASE 3.30", "values": {"formation energy": -0.821}, "minus_measured": {"formation energy": 0.201}, "vCPU_hours": 0.27, "longest_run": "The learned potentials MACE-MPA-0, PET-MAD, PET-OMat and PET-OMATPES, relaxation in each (8 atoms): 48 s on 4 vCPUs (AMD EPYC)", "time_is_shared_with": ["PET-MAD", "PET-OMATPES", "PET-OMat"]}, {"method": "PET-MAD (a learned potential that was trained on r²SCAN), at its own relaxed structure and not DFT's", "program": "UPET 0.3.1; MACE 0.3.16; ASE 3.30", "values": {"formation energy": -1.064}, "minus_measured": {"formation energy": -0.042}, "vCPU_hours": 0.27, "longest_run": "The learned potentials MACE-MPA-0, PET-MAD, PET-OMat and PET-OMATPES, relaxation in each (8 atoms): 48 s on 4 vCPUs (AMD EPYC)", "time_is_shared_with": ["PET-OMATPES", "PET-OMat", "MACE-MPA-0"]}, {"method": "PET-OMat (a learned potential that was trained on PBE), at its own relaxed structure and not DFT's", "program": "UPET 0.3.1; MACE 0.3.16; ASE 3.30", "values": {"formation energy": -0.876}, "minus_measured": {"formation energy": 0.146}, "vCPU_hours": 0.27, "longest_run": "The learned potentials MACE-MPA-0, PET-MAD, PET-OMat and PET-OMATPES, relaxation in each (8 atoms): 48 s on 4 vCPUs (AMD EPYC)", "time_is_shared_with": ["PET-MAD", "PET-OMATPES", "MACE-MPA-0"]}, {"method": "PET-OMATPES (a learned potential that was trained on r²SCAN), at its own relaxed structure and not DFT's", "program": "UPET 0.3.1; MACE 0.3.16; ASE 3.30", "values": {"formation energy": -0.98}, "minus_measured": {"formation energy": 0.042}, "vCPU_hours": 0.27, "longest_run": "The learned potentials MACE-MPA-0, PET-MAD, PET-OMat and PET-OMATPES, relaxation in each (8 atoms): 48 s on 4 vCPUs (AMD EPYC)", "time_is_shared_with": ["PET-MAD", "PET-OMat", "MACE-MPA-0"]}], "the local density approximation": [{"method": "LDA", "program": "our DFT code", "notes": ["Its PAW files were made for PBE, and in tests two programs' LDA formation energies typically differed by 0.01 eV per atom, and by 0.02 in oxides."], "values": {"formation energy": -1.271}, "minus_measured": {"formation energy": -0.249}, "volume_above_measured_percent": -4.2, "magnetic_order": "none", "vCPU_hours": 0.076, "longest_run": "Our DFT code, LDA single point (12 atoms, 160 k-points, spin-polarised, light settings): 7 s on 4 vCPUs (AMD EPYC)"}], "GGAs": [{"method": "BLYP", "program": "our DFT code", "values": {"formation energy": -1.049}, "minus_measured": {"formation energy": -0.027}, "volume_above_measured_percent": 4.7, "magnetic_order": "none", "vCPU_hours": 0.081, "longest_run": "Our DFT code, BLYP single point (12 atoms, 160 k-points, spin-polarised, light settings): 8 s on 4 vCPUs (AMD EPYC)"}, {"method": "PBE", "program": "VASP 6.6.1", "values": {"formation energy": -0.886}, "minus_measured": {"formation energy": 0.136}, "volume_above_measured_percent": 1.4, "magnetic_order": "none"}, {"method": "PBE", "program": "our DFT code", "values": {"formation energy": -0.892}, "minus_measured": {"formation energy": 0.13}, "volume_above_measured_percent": 1.1, "magnetic_order": "none", "vCPU_hours": 0.077, "longest_run": "Our DFT code, PBE single point (12 atoms, 160 k-points, spin-polarised, light settings): 8 s on 4 vCPUs (AMD EPYC)"}, {"method": "PBEsol", "program": "our DFT code", "values": {"formation energy": -0.98}, "minus_measured": {"formation energy": 0.042}, "volume_above_measured_percent": -2.1, "magnetic_order": "none", "vCPU_hours": 0.078, "longest_run": "Our DFT code, PBEsol single point (12 atoms, 192 k-points, spin-polarised, light settings): 7 s on 4 vCPUs (AMD EPYC)"}, {"method": "PBEsol", "program": "VASP 6.6.1", "values": {"formation energy": -0.98}, "minus_measured": {"formation energy": 0.042}, "volume_above_measured_percent": -1.9, "magnetic_order": "none"}, {"method": "revPBE", "program": "our DFT code", "values": {"formation energy": -0.724}, "minus_measured": {"formation energy": 0.298}, "volume_above_measured_percent": 2.4, "magnetic_order": "none", "vCPU_hours": 0.08, "longest_run": "Our DFT code, revPBE single point (12 atoms, 160 k-points, spin-polarised, light settings): 8 s on 4 vCPUs (AMD EPYC)"}, {"method": "RPBE", "program": "our DFT code", "values": {"formation energy": -0.71}, "minus_measured": {"formation energy": 0.312}, "volume_above_measured_percent": 3.0, "magnetic_order": "none", "vCPU_hours": 0.083, "longest_run": "Our DFT code, RPBE single point (12 atoms, 160 k-points, spin-polarised, light settings): 9 s on 4 vCPUs (AMD EPYC)"}], "GGAs with dispersion forces": [{"method": "BEEF-vdW", "program": "VASP 6.6.1", "values": {"formation energy": -0.862}, "minus_measured": {"formation energy": 0.16}, "volume_above_measured_percent": 2.6, "magnetic_order": "none"}, {"method": "optB86b-vdW", "program": "VASP 6.6.1", "values": {"formation energy": -1.055}, "minus_measured": {"formation energy": -0.033}, "volume_above_measured_percent": -0.2, "magnetic_order": "none"}, {"method": "optB88-vdW", "program": "VASP 6.6.1", "values": {"formation energy": -1.15}, "minus_measured": {"formation energy": -0.128}, "volume_above_measured_percent": 1.1, "magnetic_order": "none"}, {"method": "PBE+D3", "program": "our DFT code", "values": {"formation energy": -0.901}, "minus_measured": {"formation energy": 0.121}, "volume_above_measured_percent": -0.2, "magnetic_order": "none", "vCPU_hours": 0.078, "longest_run": "Our DFT code, PBE+D3 relaxation (6 atoms, 588 k-points, 6 steps): 7 s on 4 vCPUs (AMD EPYC)"}, {"method": "rev-vdW-DF2", "program": "VASP 6.6.1", "values": {"formation energy": -1.045}, "minus_measured": {"formation energy": -0.023}, "volume_above_measured_percent": 0.0, "magnetic_order": "none"}, {"method": "revPBE+D3", "program": "our DFT code", "values": {"formation energy": -0.758}, "minus_measured": {"formation energy": 0.264}, "volume_above_measured_percent": -0.1, "magnetic_order": "none", "vCPU_hours": 0.081, "longest_run": "Our DFT code, revPBE+D3 single point (12 atoms, 160 k-points, spin-polarised, light settings): 8 s on 4 vCPUs (AMD EPYC)"}, {"method": "rVV10", "program": "VASP 6.6.1", "values": {"formation energy": -1.122}, "minus_measured": {"formation energy": -0.1}, "volume_above_measured_percent": 3.6, "magnetic_order": "none"}, {"method": "vdW-DF-cx", "program": "VASP 6.6.1", "values": {"formation energy": -0.989}, "minus_measured": {"formation energy": 0.033}, "volume_above_measured_percent": -1.1, "magnetic_order": "none"}, {"method": "vdW-DF2", "program": "VASP 6.6.1", "values": {"formation energy": -1.262}, "minus_measured": {"formation energy": -0.24}, "volume_above_measured_percent": 7.7, "magnetic_order": "none"}, {"method": "vdW-DF3-opt2", "program": "VASP 6.6.1", "values": {"formation energy": -1.085}, "minus_measured": {"formation energy": -0.063}, "volume_above_measured_percent": -0.3, "magnetic_order": "none"}, {"method": "BEEF-vdW, with its ensemble's spread", "program": "VASP 6.6.1", "relaxed_again_from": "r²SCAN", "uncertainty_of_the_calculation": {"formation energy": 0.35}, "values": {"formation energy": -0.862}, "minus_measured": {"formation energy": 0.16}}], "meta-GGAs": [{"method": "LAK", "program": "VASP 6.6.1", "values": {"formation energy": -1.205}, "minus_measured": {"formation energy": -0.183}, "volume_above_measured_percent": 4.1, "magnetic_order": "antiferromagnetic"}, {"method": "MS2", "program": "VASP 6.6.1", "values": {"formation energy": -0.841}, "minus_measured": {"formation energy": 0.181}, "volume_above_measured_percent": -1.4, "magnetic_order": "none"}, {"method": "revTPSS", "program": "VASP 6.6.1", "notes": ["In our tests this functional took one or more elements, which it isn't run on, to energies that seem too low by over 0.1 eV per atom. A compound could do the same."], "values": {"formation energy": -0.802}, "minus_measured": {"formation energy": 0.22}, "volume_above_measured_percent": -0.3, "magnetic_order": "none"}, {"method": "r²SCAN", "program": "our DFT code", "values": {"formation energy": -1.048, "cohesive energy": 5.65}, "minus_measured": {"formation energy": -0.026, "cohesive energy": 0.17}, "volume_above_measured_percent": -1.2, "magnetic_order": "none", "vCPU_hours": 0.2, "longest_run": "Our DFT code, r²SCAN single point with band energies (6 atoms, 686 k-points, bands at 312 k-points): 16 s on 4 vCPUs (Intel Xeon Platinum 8259CL)"}, {"method": "r²SCAN", "program": "VASP 6.6.1", "notes": ["The ground state's runs didn't search the filling of the open d or f shell, so a state of lower energy, perhaps with a gap, may have been missed."], "values": {"formation energy": -1.058, "cohesive energy": 5.61}, "minus_measured": {"formation energy": -0.036, "cohesive energy": 0.13}, "volume_above_measured_percent": -0.4, "magnetic_order": "antiferromagnetic"}, {"method": "r²SCAN+D3", "program": "our DFT code", "values": {"formation energy": -1.054}, "minus_measured": {"formation energy": -0.032}, "volume_above_measured_percent": -1.7, "magnetic_order": "none", "vCPU_hours": 0.17, "longest_run": "Our DFT code, r²SCAN+D3 single point (12 atoms, 192 k-points, spin-polarised, light settings): 11 s on 4 vCPUs (AMD EPYC)"}, {"method": "r²SCAN+D4", "program": "our DFT code", "values": {"formation energy": -1.074}, "minus_measured": {"formation energy": -0.052}, "volume_above_measured_percent": -1.6, "magnetic_order": "none", "vCPU_hours": 0.19, "longest_run": "Our DFT code, r²SCAN+D4 single point (12 atoms, 160 k-points, spin-polarised, light settings): 11 s on 4 vCPUs (AMD EPYC)"}, {"method": "r²SCAN+rVV10", "program": "our DFT code", "values": {"formation energy": -1.086, "cohesive energy": 5.85}, "minus_measured": {"formation energy": -0.064, "cohesive energy": 0.37}, "volume_above_measured_percent": -1.9, "magnetic_order": "none", "vCPU_hours": 0.24, "longest_run": "Our DFT code, r²SCAN+rVV10 single point (12 atoms, 192 k-points, spin-polarised, light settings): 13 s on 16 vCPUs (Intel Xeon)"}, {"method": "SCAN", "program": "VASP 6.6.1", "notes": ["The ground state's runs didn't search the filling of the open d or f shell, so a state of lower energy, perhaps with a gap, may have been missed."], "values": {"formation energy": -1.008}, "minus_measured": {"formation energy": 0.014}, "volume_above_measured_percent": -1.4, "magnetic_order": "antiferromagnetic, undecided"}, {"method": "r²SCAN+rVV10, corrected for spin–orbit coupling", "program": "our DFT code", "structure_from": "r²SCAN+rVV10", "spin_orbit_shift_from": {"formation energy": "r²SCAN+rVV10+SOC in our DFT code", "cohesive energy": "r²SCAN+rVV10+SOC in our DFT code"}, "values": {"formation energy": -1.112}, "minus_measured": {"formation energy": -0.09}, "vCPU_hours": 0.076, "longest_run": "Our DFT code, r²SCAN+rVV10+SOC single point with density of states (6 atoms, 441 k-points, 3,528-point k-mesh for the density of states): 17 s on 16 vCPUs (Intel Xeon)"}, {"method": "r²SCAN, corrected for spin–orbit coupling", "program": "our DFT code", "structure_from": "r²SCAN", "spin_orbit_shift_from": {"formation energy": "r²SCAN+SOC in our DFT code", "cohesive energy": "r²SCAN+SOC in our DFT code"}, "values": {"formation energy": -1.076}, "minus_measured": {"formation energy": -0.054}, "vCPU_hours": 0.027, "longest_run": "Our DFT code, r²SCAN+SOC single point with density of states (6 atoms, 441 k-points, 3,528-point k-mesh for the density of states): 24 s on 4 vCPUs (Intel Xeon 6975P-C)"}], "hybrid functionals": [{"method": "B3LYP", "program": "our DFT code", "values": {"formation energy": -1.084}, "minus_measured": {"formation energy": -0.062}, "volume_above_measured_percent": 2.8, "magnetic_order": "antiferromagnetic", "vCPU_hours": 8.7, "longest_run": "Our DFT code, B3LYP single point with band energies (6 atoms, 250 k-points, bands at 17 k-points, spin-polarised): 4.1 min on 16 vCPUs (Intel Xeon)"}, {"method": "HSE06", "program": "our DFT code", "values": {"formation energy": -0.906}, "minus_measured": {"formation energy": 0.116}, "volume_above_measured_percent": -0.4, "magnetic_order": "antiferromagnetic", "vCPU_hours": 3.5, "longest_run": "Our DFT code, HSE06 single point (6 atoms, 250 k-points, spin-polarised): 3.4 min on 16 vCPUs (Intel Xeon)"}, {"method": "HSE06", "program": "VASP 6.6.1", "values": {"formation energy": -0.915}, "minus_measured": {"formation energy": 0.107}, "volume_above_measured_percent": -0.3, "magnetic_order": "antiferromagnetic"}, {"method": "HSE06+D3", "program": "our DFT code", "values": {"formation energy": -0.86}, "minus_measured": {"formation energy": 0.162}, "volume_above_measured_percent": -1.7, "magnetic_order": "antiferromagnetic", "vCPU_hours": 2.9, "longest_run": "Our DFT code, HSE06+D3 relaxation (6 atoms, 250 k-points, spin-polarised, 4 steps): 2.2 min on 16 vCPUs (AMD EPYC)"}, {"method": "HSEsol", "program": "our DFT code", "values": {"formation energy": -0.971}, "minus_measured": {"formation energy": 0.051}, "volume_above_measured_percent": -2.4, "magnetic_order": "antiferromagnetic", "vCPU_hours": 4.0, "longest_run": "Our DFT code, HSEsol single point (6 atoms, 250 k-points, spin-polarised): 2.9 min on 16 vCPUs (Intel Xeon)"}, {"method": "PBE0", "program": "our DFT code", "values": {"formation energy": -0.93}, "minus_measured": {"formation energy": 0.092}, "volume_above_measured_percent": -0.3, "magnetic_order": "antiferromagnetic", "vCPU_hours": 4.6, "longest_run": "Our DFT code, PBE0 relaxation (6 atoms, 250 k-points, spin-polarised, 5 steps): 4.9 min on 16 vCPUs (AMD EPYC)"}, {"method": "r²SCAN0", "program": "our DFT code", "values": {"formation energy": -1.092}, "minus_measured": {"formation energy": -0.07}, "volume_above_measured_percent": -1.0, "magnetic_order": "antiferromagnetic", "vCPU_hours": 3.7, "longest_run": "Our DFT code, r²SCAN0 single point (6 atoms, 250 k-points, spin-polarised): 3.5 min on 16 vCPUs (Intel Xeon)"}, {"method": "r²SCANh", "program": "our DFT code", "values": {"formation energy": -1.041}, "minus_measured": {"formation energy": -0.019}, "volume_above_measured_percent": -0.2, "magnetic_order": "antiferromagnetic", "vCPU_hours": 6.9, "longest_run": "Our DFT code, r²SCANh relaxation (6 atoms, 250 k-points, spin-polarised, 4 steps): 3.3 min on 16 vCPUs (Intel Xeon)"}, {"method": "HSE06, corrected for spin–orbit coupling", "program": "our DFT code", "structure_from": "HSE06", "spin_orbit_shift_from": {"formation energy": "r²SCAN+SOC in our DFT code"}, "values": {"formation energy": -0.935}, "minus_measured": {"formation energy": 0.087}, "vCPU_hours": 0.13, "longest_run": "Our DFT code, r²SCAN+SOC single point with density of states (6 atoms, 441 k-points, 3,528-point k-mesh for the density of states): 29 s on 16 vCPUs (AMD EPYC)"}], "the RPA": [{"method": "RPA", "program": "VASP 6.6.1", "structure_from": "r²SCAN", "uncertainty_of_the_calculation": {"formation energy": 0.03, "cohesive energy": 0.21}, "notes": ["The RPA's orbitals, r²SCAN's and not PBEsol's, were chosen here partly because they matched measured energies and volumes slightly better, in tests that may have included this crystal."], "values": {"formation energy": -0.94, "cohesive energy": 5.47}, "minus_measured": {"formation energy": 0.08, "cohesive energy": -0.01}}]}, "without_a_value": [{"methods": ["AM05 in VASP"], "why": "It ran, and gave no value of this that we count. Its report says: Elemental O couldn't be calculated in AM05, so there is no formation energy."}, {"methods": ["r²SCAN in ABINIT"]}, {"methods": ["r²SCAN-L in VASP"], "why": "Our set-up doesn't run it."}, {"methods": ["OFR2 in VASP"], "why": "Our set-up doesn't run it."}, {"methods": ["AFQMC on cohesion, on r²SCAN in our DFT code"], "why": "Our set-up doesn't run it: As it's set up here, AFQMC walks closed shells at one k-point, so it takes only an insulator without moments, and this crystal isn't one."}, {"methods": ["diffusion Monte Carlo on cohesion, on r²SCAN in our DFT code"], "why": "Our set-up doesn't run it: This tool has no energy for a free atom of Os."}]}